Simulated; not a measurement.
{"formula": "Ba3Bi2TeO9", "space_group": "P-3c1", "property": "cell", "units": {"volume": "Å³ per atom", "a": "Å", "c": "Å"}, "notes": ["The measured volume is a single paper's, mostly at room temperature, and other papers' can differ from it by 1 or 2%.", "A calculated cell leaves out zero-point and thermal expansion, unless its method names them.", "The starting structure is a measured one from the Crystallography Open Database, with 30 atoms in the primitive cell.", "A method without structure_from relaxed the crystal itself. Its time sums all of its runs on this crystal, with any search of magnetic orders. A method with structure_from starts from that ground state, whose runs its time leaves out, and so does one with relaxed_again_from, which then relaxes the crystal by its own method. Runs on elements and free atoms, which many crystals share, are mostly left out too. Machines differ, so like runs' times can differ severalfold. K-points are counted before symmetry."], "measured": [{"quantity": "volume", "value": 16.4, "conditions": "at an unlisted temperature", "source": "Park and Woodward, International Journal of Inorganic Materials 2, 153, 2000; COD 1521722"}, {"quantity": "a", "value": 6.183, "conditions": "at an unlisted temperature", "source": "Park and Woodward, International Journal of Inorganic Materials 2, 153, 2000; COD 1521722"}, {"quantity": "c", "value": 14.864, "conditions": "at an unlisted temperature", "source": "Park and Woodward, International Journal of Inorganic Materials 2, 153, 2000; COD 1521722"}], "calculated": {"the local density approximation": [{"method": "LDA", "program": "our DFT code", "values": {"volume": 15.77, "a": 6.138, "c": 14.494}, "minus_measured": {"volume": -0.63, "a": -0.045, "c": -0.37}, "volume_above_measured_percent": -3.9, "vCPU_hours": 0.22, "longest_run": "Our DFT code, LDA single point (30 atoms, 36 k-points, spin-polarised): 24 s on 4 vCPUs (Intel Xeon)"}], "GGAs": [{"method": "AM05", "program": "VASP 6.6.1", "values": {"volume": 16.41, "a": 6.201, "c": 14.782}, "minus_measured": {"volume": 0.01, "a": 0.018, "c": -0.082}, "volume_above_measured_percent": 0.0}, {"method": "BLYP", "program": "our DFT code", "values": {"volume": 17.67, "a": 6.334, "c": 15.255}, "minus_measured": {"volume": 1.27, "a": 0.151, "c": 0.391}, "volume_above_measured_percent": 7.7, "vCPU_hours": 0.52, "longest_run": "Our DFT code, BLYP single point with band energies (30 atoms, 36 k-points, bands at 50 k-points): 46 s on 16 vCPUs (Intel Xeon)"}, {"method": "PBE", "program": "VASP 6.6.1", "values": {"volume": 16.98, "a": 6.262, "c": 15}, "minus_measured": {"volume": 0.58, "a": 0.079, "c": 0.136}, "volume_above_measured_percent": 3.5}, {"method": "PBE", "program": "our DFT code", "values": {"volume": 16.98, "a": 6.26, "c": 15.005}, "minus_measured": {"volume": 0.58, "a": 0.077, "c": 0.141}, "volume_above_measured_percent": 3.5, "vCPU_hours": 0.26, "longest_run": "Our DFT code, PBE single point (30 atoms, 36 k-points, spin-polarised): 26 s on 4 vCPUs (Intel Xeon)"}, {"method": "PBEsol", "program": "our DFT code", "values": {"volume": 16.25, "a": 6.188, "c": 14.7}, "minus_measured": {"volume": -0.15, "a": 0.005, "c": -0.164}, "volume_above_measured_percent": -0.9, "vCPU_hours": 0.26, "longest_run": "Our DFT code, PBEsol single point (30 atoms, 36 k-points, spin-polarised): 26 s on 4 vCPUs (Intel Xeon)"}, {"method": "PBEsol", "program": "VASP 6.6.1", "values": {"volume": 16.27, "a": 6.191, "c": 14.703}, "minus_measured": {"volume": -0.13, "a": 0.008, "c": -0.161}, "volume_above_measured_percent": -0.8}, {"method": "revPBE", "program": "our DFT code", "values": {"volume": 17.41, "a": 6.298, "c": 15.199}, "minus_measured": {"volume": 1.01, "a": 0.115, "c": 0.335}, "volume_above_measured_percent": 6.1, "vCPU_hours": 0.3, "longest_run": "Our DFT code, revPBE single point (30 atoms, 36 k-points, spin-polarised): 26 s on 4 vCPUs (Intel Xeon)"}, {"method": "RPBE", "program": "our DFT code", "values": {"volume": 17.58, "a": 6.314, "c": 15.273}, "minus_measured": {"volume": 1.18, "a": 0.131, "c": 0.409}, "volume_above_measured_percent": 7.1, "vCPU_hours": 0.28, "longest_run": "Our DFT code, RPBE single point (30 atoms, 72 k-points): 27 s on 4 vCPUs (Intel Xeon)"}], "GGAs with dispersion forces": [{"method": "BEEF-vdW", "program": "VASP 6.6.1", "values": {"volume": 17.18, "a": 6.288, "c": 15.05}, "minus_measured": {"volume": 0.78, "a": 0.105, "c": 0.186}, "volume_above_measured_percent": 4.7}, {"method": "optB86b-vdW", "program": "VASP 6.6.1", "values": {"volume": 16.54, "a": 6.224, "c": 14.786}, "minus_measured": {"volume": 0.14, "a": 0.041, "c": -0.078}, "volume_above_measured_percent": 0.8}, {"method": "optB88-vdW", "program": "VASP 6.6.1", "values": {"volume": 16.72, "a": 6.245, "c": 14.853}, "minus_measured": {"volume": 0.32, "a": 0.062, "c": -0.011}, "volume_above_measured_percent": 1.9}, {"method": "PBE+D3", "program": "our DFT code", "values": {"volume": 16.57, "a": 6.225, "c": 14.816}, "minus_measured": {"volume": 0.17, "a": 0.042, "c": -0.048}, "volume_above_measured_percent": 1.0, "vCPU_hours": 0.26, "longest_run": "Our DFT code, PBE+D3 single point (30 atoms, 72 k-points): 27 s on 4 vCPUs (Intel Xeon)"}, {"method": "rev-vdW-DF2", "program": "VASP 6.6.1", "values": {"volume": 16.59, "a": 6.23, "c": 14.809}, "minus_measured": {"volume": 0.19, "a": 0.047, "c": -0.055}, "volume_above_measured_percent": 1.2}, {"method": "revPBE+D3", "program": "our DFT code", "values": {"volume": 16.63, "a": 6.233, "c": 14.832}, "minus_measured": {"volume": 0.23, "a": 0.05, "c": -0.032}, "volume_above_measured_percent": 1.4, "vCPU_hours": 0.32, "longest_run": "Our DFT code, revPBE+D3 single point (30 atoms, 36 k-points, spin-polarised): 27 s on 4 vCPUs (Intel Xeon)"}, {"method": "rVV10", "program": "VASP 6.6.1", "values": {"volume": 17.03, "a": 6.283, "c": 14.942}, "minus_measured": {"volume": 0.63, "a": 0.1, "c": 0.078}, "volume_above_measured_percent": 3.8}, {"method": "vdW-DF-cx", "program": "VASP 6.6.1", "values": {"volume": 16.35, "a": 6.205, "c": 14.717}, "minus_measured": {"volume": -0.05, "a": 0.022, "c": -0.147}, "volume_above_measured_percent": -0.3}, {"method": "vdW-DF2", "program": "VASP 6.6.1", "values": {"volume": 17.87, "a": 6.374, "c": 15.24}, "minus_measured": {"volume": 1.47, "a": 0.191, "c": 0.376}, "volume_above_measured_percent": 8.9}, {"method": "vdW-DF3-opt2", "program": "VASP 6.6.1", "values": {"volume": 16.51, "a": 6.222, "c": 14.772}, "minus_measured": {"volume": 0.11, "a": 0.039, "c": -0.092}, "volume_above_measured_percent": 0.6}], "meta-GGAs": [{"method": "LAK", "program": "VASP 6.6.1", "values": {"volume": 17.03, "a": 6.275, "c": 14.978}, "minus_measured": {"volume": 0.63, "a": 0.092, "c": 0.114}, "volume_above_measured_percent": 3.8}, {"method": "MS2", "program": "VASP 6.6.1", "values": {"volume": 16.41, "a": 6.199, "c": 14.793}, "minus_measured": {"volume": 0.01, "a": 0.016, "c": -0.071}, "volume_above_measured_percent": 0.0}, {"method": "revTPSS", "program": "VASP 6.6.1", "values": {"volume": 16.52, "a": 6.216, "c": 14.809}, "minus_measured": {"volume": 0.12, "a": 0.033, "c": -0.055}, "volume_above_measured_percent": 0.7}, {"method": "r²SCAN", "program": "our DFT code", "values": {"volume": 16.51, "a": 6.212, "c": 14.819}, "minus_measured": {"volume": 0.11, "a": 0.029, "c": -0.045}, "volume_above_measured_percent": 0.6, "vCPU_hours": 0.35, "longest_run": "Our DFT code, r²SCAN single point (30 atoms, 72 k-points): 27 s on 4 vCPUs (AMD EPYC)"}, {"method": "r²SCAN", "program": "VASP 6.6.1", "values": {"volume": 16.49, "a": 6.211, "c": 14.811}, "minus_measured": {"volume": 0.09, "a": 0.028, "c": -0.053}, "volume_above_measured_percent": 0.5}, {"method": "r²SCAN+D3", "program": "our DFT code", "values": {"volume": 16.32, "a": 6.195, "c": 14.731}, "minus_measured": {"volume": -0.08, "a": 0.012, "c": -0.133}, "volume_above_measured_percent": -0.5, "vCPU_hours": 0.29, "longest_run": "Our DFT code, r²SCAN+D3 single point (30 atoms, 72 k-points): 21 s on 4 vCPUs (Intel Xeon)"}, {"method": "r²SCAN+D4", "program": "our DFT code", "values": {"volume": 16.38, "a": 6.199, "c": 14.762}, "minus_measured": {"volume": -0.02, "a": 0.016, "c": -0.102}, "volume_above_measured_percent": -0.2, "vCPU_hours": 0.29, "longest_run": "Our DFT code, r²SCAN+D4 single point (30 atoms, 72 k-points): 19 s on 4 vCPUs (Intel Xeon)"}, {"method": "r²SCAN+rVV10", "program": "our DFT code", "values": {"volume": 16.29, "a": 6.194, "c": 14.711}, "minus_measured": {"volume": -0.11, "a": 0.011, "c": -0.153}, "volume_above_measured_percent": -0.7, "vCPU_hours": 0.41, "longest_run": "Our DFT code, r²SCAN+rVV10 single point with band energies (30 atoms, 36 k-points, bands at 34 k-points): 18 s on 16 vCPUs (AMD EPYC)"}, {"method": "SCAN", "program": "VASP 6.6.1", "values": {"volume": 16.44, "a": 6.208, "c": 14.782}, "minus_measured": {"volume": 0.04, "a": 0.025, "c": -0.082}, "volume_above_measured_percent": 0.2}], "hybrid functionals": [{"method": "B3LYP", "program": "our DFT code", "values": {"volume": 17.05, "a": 6.262, "c": 15.058}, "minus_measured": {"volume": 0.65, "a": 0.079, "c": 0.194}, "volume_above_measured_percent": 3.9, "vCPU_hours": 1.0, "longest_run": "Our DFT code, B3LYP single point with band energies (30 atoms, 36 k-points, bands at 3 k-points): 96 s on 16 vCPUs (Intel Xeon)"}, {"method": "HSE06", "program": "our DFT code", "values": {"volume": 16.44, "a": 6.196, "c": 14.834}, "minus_measured": {"volume": 0.04, "a": 0.013, "c": -0.03}, "volume_above_measured_percent": 0.2, "vCPU_hours": 0.98, "longest_run": "Our DFT code, HSE06 single point with band energies (30 atoms, 36 k-points, bands at 1 k-point): 66 s on 16 vCPUs (Intel Xeon)"}, {"method": "HSE06", "program": "VASP 6.6.1", "values": {"volume": 16.42, "a": 6.199, "c": 14.806}, "minus_measured": {"volume": 0.02, "a": 0.016, "c": -0.058}, "volume_above_measured_percent": 0.1}, {"method": "HSE06+D3", "program": "our DFT code", "values": {"volume": 15.92, "a": 6.151, "c": 14.577}, "minus_measured": {"volume": -0.48, "a": -0.032, "c": -0.287}, "volume_above_measured_percent": -3.0, "vCPU_hours": 1.1, "longest_run": "Our DFT code, HSE06 single point with band energies (30 atoms, 36 k-points, bands at 1 k-point): 68 s on 16 vCPUs (Intel Xeon)"}, {"method": "HSEsol", "program": "our DFT code", "values": {"volume": 15.96, "a": 6.151, "c": 14.613}, "minus_measured": {"volume": -0.44, "a": -0.032, "c": -0.251}, "volume_above_measured_percent": -2.7, "vCPU_hours": 2.8, "longest_run": "Our DFT code, HSEsol relaxation (30 atoms, 9 k-points, 8 steps): 5.8 min on 16 vCPUs (Intel Xeon)"}, {"method": "PBE0", "program": "our DFT code", "values": {"volume": 16.43, "a": 6.197, "c": 14.82}, "minus_measured": {"volume": 0.03, "a": 0.014, "c": -0.044}, "volume_above_measured_percent": 0.2, "vCPU_hours": 0.93, "longest_run": "Our DFT code, PBE0 relaxation (30 atoms, 9 k-points, 6 steps): 74 s on 16 vCPUs (AMD EPYC)"}, {"method": "r²SCAN0", "program": "our DFT code", "values": {"volume": 16.22, "a": 6.176, "c": 14.731}, "minus_measured": {"volume": -0.18, "a": -0.007, "c": -0.133}, "volume_above_measured_percent": -1.1, "vCPU_hours": 1.1, "longest_run": "Our DFT code, r²SCAN0 single point with band energies (30 atoms, 36 k-points, bands at 1 k-point): 89 s on 16 vCPUs (Intel Xeon)"}, {"method": "r²SCANh", "program": "our DFT code", "values": {"volume": 16.38, "a": 6.197, "c": 14.78}, "minus_measured": {"volume": -0.02, "a": 0.014, "c": -0.084}, "volume_above_measured_percent": -0.1, "vCPU_hours": 1.4, "longest_run": "Our DFT code, r²SCANh relaxation (30 atoms, 9 k-points, 6 steps): 2.7 min on 16 vCPUs (Intel Xeon)"}]}, "without_a_value": [{"methods": ["r²SCAN in ABINIT"]}, {"methods": ["r²SCAN-L in VASP"], "why": "Our set-up doesn't run it."}, {"methods": ["OFR2 in VASP"], "why": "Our set-up doesn't run it."}]}